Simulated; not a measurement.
{"formula": "Ti2GaN", "space_group": "P6_3/mmc", "property": "stiffness", "units": {"bulk modulus": "GPa"}, "notes": ["Crystals usually soften as they warm, so a modulus that is measured at room temperature tends to lie below the true one at 0 K.", "The starting structure is a calculated one from the Materials Project, with 8 atoms in the primitive cell.", "A method without structure_from relaxed the crystal itself. Its time sums all of its runs on this crystal, with any search of magnetic orders. A method with structure_from starts from that ground state, whose runs its time leaves out, and so does one with relaxed_again_from, which then relaxes the crystal by its own method. Runs on elements and free atoms, which many crystals share, are mostly left out too. Machines differ, so like runs' times can differ severalfold. K-points are counted before symmetry."], "notes_on_several_methods": [{"methods": ["B3LYP", "PBE0", "r²SCAN0", "r²SCANh"], "note": "With unscreened exchange a metal's shear constants may be further off."}, {"methods": ["B3LYP", "HSE06", "HSE06+D3", "HSEsol", "PBE0", "r²SCAN0", "r²SCANh"], "note": "Those differ slightly, which adds to the error of any difference between the runs, and can by itself fail a check."}], "measured": [{"quantity": "bulk modulus", "value": 189, "conditions": "by x-ray diffraction under pressure, on a polycrystal", "source": "Manoun et al., Journal of Alloys and Compounds, 2010"}], "calculated": {"learned potentials": [{"method": "PET-MAD, Reuss's bound at 300 K, on a structure that the potential relaxed and DFT didn't", "program": "the learned potential PET-MAD", "relaxed_again_from": "r²SCAN", "calculation": "quasi-harmonic phonons in a learned potential", "values": {"bulk modulus": 134}, "details": {"bulk modulus": "and 135.1 at 0 K without vibrations"}, "minus_measured": {"bulk modulus": -55}, "vCPU_hours": 0.16, "longest_run": "The learned potential PET-MAD, relaxation, and quasi-harmonic phonons in supercells (8-atom unit cell): 2.1 min on 4 vCPUs (Intel Xeon)"}, {"method": "PET-OMAD, Reuss's bound at 300 K, on a structure that the potential relaxed and DFT didn't", "program": "the learned potential PET-OMAD", "relaxed_again_from": "r²SCAN", "calculation": "quasi-harmonic phonons in a learned potential", "values": {"bulk modulus": 141}, "details": {"bulk modulus": "and 148.5 at 0 K without vibrations"}, "minus_measured": {"bulk modulus": -48}, "vCPU_hours": 0.14, "longest_run": "The learned potential PET-OMAD, relaxation, and quasi-harmonic phonons in supercells (8-atom unit cell): 1.9 min on 4 vCPUs (Intel Xeon)"}, {"method": "PET-OMat, Reuss's bound at 300 K, on a structure that the potential relaxed and DFT didn't", "program": "the learned potential PET-OMat", "relaxed_again_from": "r²SCAN", "calculation": "quasi-harmonic phonons in a learned potential", "values": {"bulk modulus": 138}, "details": {"bulk modulus": "and 146.5 at 0 K without vibrations"}, "minus_measured": {"bulk modulus": -51}, "vCPU_hours": 0.15, "longest_run": "The learned potential PET-OMat, relaxation, and quasi-harmonic phonons in supercells (8-atom unit cell): 2.0 min on 4 vCPUs (Intel Xeon)"}], "the local density approximation": [{"method": "LDA", "program": "our DFT code", "structure_from": "LDA", "calculation": "small strains", "values": {"bulk modulus": 183}, "minus_measured": {"bulk modulus": -6}, "vCPU_hours": 0.68, "longest_run": "Our DFT code, LDA relaxation in a fixed cell for the elastic constants (8 atoms, 3,174 k-points, 5 steps): 85 s on 16 vCPUs (Intel Xeon)"}], "GGAs": [{"method": "AM05", "program": "VASP 6.6.1", "structure_from": "AM05", "calculation": "small strains", "values": {"bulk modulus": 172}, "minus_measured": {"bulk modulus": -17}}, {"method": "BLYP", "program": "our DFT code", "structure_from": "BLYP", "calculation": "small strains", "values": {"bulk modulus": 141}, "minus_measured": {"bulk modulus": -48}, "vCPU_hours": 0.62, "longest_run": "Our DFT code, BLYP relaxation in a fixed cell for the elastic constants (8 atoms, 2,420 k-points, 5 steps): 79 s on 16 vCPUs (Intel Xeon)"}, {"method": "PBE", "program": "our DFT code", "structure_from": "PBE", "calculation": "small strains", "values": {"bulk modulus": 158}, "minus_measured": {"bulk modulus": -31}, "vCPU_hours": 0.59, "longest_run": "Our DFT code, PBE relaxation in a fixed cell for the elastic constants (8 atoms, 2,420 k-points, 5 steps): 69 s on 16 vCPUs (Intel Xeon)"}, {"method": "PBEsol", "program": "our DFT code", "structure_from": "PBEsol", "calculation": "small strains", "values": {"bulk modulus": 172}, "minus_measured": {"bulk modulus": -17}, "vCPU_hours": 0.51, "longest_run": "Our DFT code, PBEsol relaxation in a fixed cell for the elastic constants (8 atoms, 3,174 k-points, 5 steps): 51 s on 16 vCPUs (AMD EPYC)"}, {"method": "PBEsol, Reuss's bound at 300 K, on the crystal relaxed again in that", "program": "Our DFT code; the learned potential PET-OMAD; the learned potential PET-MAD; the learned potential PET-OMat", "relaxed_again_from": "r²SCAN", "calculation": "quasi-harmonic phonons", "notes": ["Learned potentials only chose its wavevectors and screened its stability."], "values": {"bulk modulus": 164}, "details": {"bulk modulus": "and 170.9 at 0 K without vibrations"}, "minus_measured": {"bulk modulus": -25}, "vCPU_hours": 2.3, "longest_run": "Our DFT code, PBEsol single point (16 atoms, 154 k-points): 43 s on 4 vCPUs (AMD EPYC)"}, {"method": "revPBE", "program": "our DFT code", "structure_from": "revPBE", "calculation": "small strains", "values": {"bulk modulus": 151}, "minus_measured": {"bulk modulus": -38}, "vCPU_hours": 0.53, "longest_run": "Our DFT code, revPBE relaxation in a fixed cell for the elastic constants (8 atoms, 2,420 k-points, 4 steps): 58 s on 16 vCPUs (Intel Xeon)"}, {"method": "RPBE", "program": "our DFT code", "structure_from": "RPBE", "calculation": "small strains", "values": {"bulk modulus": 148}, "minus_measured": {"bulk modulus": -41}, "vCPU_hours": 0.6, "longest_run": "Our DFT code, RPBE relaxation in a fixed cell for the elastic constants (8 atoms, 2,420 k-points, 5 steps): 80 s on 16 vCPUs (Intel Xeon)"}], "GGAs with dispersion forces": [{"method": "BEEF-vdW", "program": "VASP 6.6.1", "structure_from": "BEEF-vdW", "calculation": "small strains", "values": {"bulk modulus": 155}, "minus_measured": {"bulk modulus": -34}}, {"method": "optB86b-vdW", "program": "VASP 6.6.1", "structure_from": "optB86b-vdW", "calculation": "small strains", "values": {"bulk modulus": 166}, "minus_measured": {"bulk modulus": -23}}, {"method": "optB88-vdW", "program": "VASP 6.6.1", "structure_from": "optB88-vdW", "calculation": "small strains", "values": {"bulk modulus": 160}, "minus_measured": {"bulk modulus": -29}}, {"method": "PBE+D3", "program": "our DFT code", "structure_from": "PBE+D3", "calculation": "small strains", "values": {"bulk modulus": 173}, "minus_measured": {"bulk modulus": -16}, "vCPU_hours": 0.47, "longest_run": "Our DFT code, PBE+D3 relaxation in a fixed cell for the elastic constants (8 atoms, 3,174 k-points, 4 steps): 40 s on 16 vCPUs (AMD EPYC)"}, {"method": "rev-vdW-DF2", "program": "VASP 6.6.1", "structure_from": "rev-vdW-DF2", "calculation": "small strains", "values": {"bulk modulus": 164}, "minus_measured": {"bulk modulus": -25}}, {"method": "revPBE+D3", "program": "our DFT code", "structure_from": "revPBE+D3", "calculation": "small strains", "values": {"bulk modulus": 179}, "minus_measured": {"bulk modulus": -10}, "vCPU_hours": 0.88, "longest_run": "Our DFT code, revPBE+D3 relaxation in a fixed cell for the elastic constants (8 atoms, 3,174 k-points, 6 steps): 2.2 min on 16 vCPUs (Intel Xeon)"}, {"method": "rVV10", "program": "VASP 6.6.1", "structure_from": "rVV10", "calculation": "small strains", "values": {"bulk modulus": 155}, "minus_measured": {"bulk modulus": -34}}, {"method": "vdW-DF-cx", "program": "VASP 6.6.1", "structure_from": "vdW-DF-cx", "calculation": "small strains", "values": {"bulk modulus": 170}, "minus_measured": {"bulk modulus": -19}}, {"method": "vdW-DF2", "program": "VASP 6.6.1", "structure_from": "vdW-DF2", "calculation": "small strains", "values": {"bulk modulus": 134}, "minus_measured": {"bulk modulus": -55}}, {"method": "vdW-DF3-opt2", "program": "VASP 6.6.1", "structure_from": "vdW-DF3-opt2", "calculation": "small strains", "values": {"bulk modulus": 165}, "minus_measured": {"bulk modulus": -24}}], "meta-GGAs": [{"method": "LAK", "program": "VASP 6.6.1", "structure_from": "LAK", "calculation": "small strains", "values": {"bulk modulus": 166}, "minus_measured": {"bulk modulus": -23}}, {"method": "MS2", "program": "VASP 6.6.1", "structure_from": "MS2", "calculation": "small strains", "values": {"bulk modulus": 174}, "minus_measured": {"bulk modulus": -15}}, {"method": "OFR2", "program": "VASP 6.6.1", "structure_from": "OFR2", "calculation": "small strains", "values": {"bulk modulus": 175}, "minus_measured": {"bulk modulus": -14}}, {"method": "revTPSS", "program": "VASP 6.6.1", "structure_from": "revTPSS", "calculation": "small strains", "values": {"bulk modulus": 172}, "minus_measured": {"bulk modulus": -17}}, {"method": "r²SCAN", "program": "our DFT code", "structure_from": "r²SCAN", "calculation": "small strains", "values": {"bulk modulus": 172}, "minus_measured": {"bulk modulus": -17}, "vCPU_hours": 0.49, "H100_GPU_hours": 0.0087, "longest_run": "Our DFT code, r²SCAN relaxation in a fixed cell for the elastic constants (8 atoms, 2,645 k-points, 3 steps): 79 s on 4 vCPUs (Intel Xeon Platinum 8488C)"}, {"method": "r²SCAN", "program": "VASP 6.6.1", "structure_from": "r²SCAN", "calculation": "small strains", "values": {"bulk modulus": 171}, "minus_measured": {"bulk modulus": -18}}, {"method": "r²SCAN+D3", "program": "our DFT code", "structure_from": "r²SCAN+D3", "calculation": "small strains", "values": {"bulk modulus": 179}, "minus_measured": {"bulk modulus": -10}, "vCPU_hours": 0.81, "longest_run": "Our DFT code, r²SCAN+D3 relaxation in a fixed cell for the elastic constants (8 atoms, 3,174 k-points, 5 steps): 79 s on 16 vCPUs (AMD EPYC)"}, {"method": "r²SCAN+D4", "program": "our DFT code", "structure_from": "r²SCAN+D4", "calculation": "small strains", "values": {"bulk modulus": 175}, "minus_measured": {"bulk modulus": -14}, "vCPU_hours": 1.1, "longest_run": "Our DFT code, r²SCAN+D4 relaxation in a fixed cell for the elastic constants (8 atoms, 2,645 k-points, 5 steps): 2.6 min on 16 vCPUs (Intel Xeon)"}, {"method": "r²SCAN+rVV10", "program": "our DFT code", "structure_from": "r²SCAN+rVV10", "calculation": "small strains", "values": {"bulk modulus": 176}, "minus_measured": {"bulk modulus": -13}, "vCPU_hours": 1.0, "longest_run": "Our DFT code, r²SCAN+rVV10 relaxation in a fixed cell for the elastic constants (8 atoms, 2,645 k-points, 5 steps): 2.3 min on 16 vCPUs (Intel Xeon)"}, {"method": "r²SCAN, Reuss's bound at 300 K", "program": "Our DFT code; the learned potential PET-OMAD; the learned potential PET-MAD; the learned potential PET-OMat", "structure_from": "r²SCAN", "calculation": "quasi-harmonic phonons", "notes": ["Learned potentials only chose its wavevectors and screened its stability."], "values": {"bulk modulus": 164}, "details": {"bulk modulus": "and 171.0 at 0 K without vibrations"}, "minus_measured": {"bulk modulus": -25}, "vCPU_hours": 5.2, "longest_run": "Our DFT code, r²SCAN single point (32 atoms, 72 k-points): 96 s on 16 vCPUs (Intel Xeon)"}, {"method": "SCAN", "program": "VASP 6.6.1", "structure_from": "SCAN", "calculation": "small strains", "values": {"bulk modulus": 176}, "minus_measured": {"bulk modulus": -13}}], "hybrid functionals": [{"method": "B3LYP", "program": "our DFT code", "structure_from": "B3LYP", "calculation": "small strains in a hybrid", "notes": ["Our DFT code strained the relaxed crystal in B3LYP. Its stresses are corrected for a coarse k-mesh by runs of r²SCAN."], "values": {"bulk modulus": 165}, "minus_measured": {"bulk modulus": -24}, "vCPU_hours": 3.7, "longest_run": "Our DFT code, B3LYP relaxation in a fixed cell for the elastic constants (8 atoms, 128 k-points, 6 steps): 3.3 min on 16 vCPUs (Intel Xeon)", "notes_on_the_results": {"notes": ["With 162 k-points on the coarse mesh in place of 128, the bulk and shear moduli are 165 and 114 GPa, and single strains' stiffnesses move by up to 3%."]}}, {"method": "HSE06", "program": "our DFT code", "structure_from": "HSE06", "calculation": "small strains in HSE06", "notes": ["Our DFT code strained the relaxed crystal in HSE06. Its stresses are corrected for a coarse k-mesh by runs of r²SCAN."], "values": {"bulk modulus": 179}, "minus_measured": {"bulk modulus": -10}, "vCPU_hours": 5.2, "longest_run": "Our DFT code, HSE06 relaxation in a fixed cell for the elastic constants (8 atoms, 162 k-points, 5 steps): 5.0 min on 16 vCPUs (Intel Xeon)", "notes_on_the_results": {"notes": ["With 300 k-points on the coarse mesh in place of 162, the bulk and shear moduli are 179 and 126 GPa, and single strains' stiffnesses move by up to 2%."]}}, {"method": "HSE06+D3", "program": "our DFT code", "structure_from": "HSE06+D3", "calculation": "small strains in HSE06", "notes": ["Our DFT code strained the relaxed crystal in HSE06+D3. Its stresses are corrected for a coarse k-mesh by runs of r²SCAN+rVV10."], "values": {"bulk modulus": 199}, "minus_measured": {"bulk modulus": 10}, "vCPU_hours": 5.3, "longest_run": "Our DFT code, HSE06+D3 relaxation in a fixed cell for the elastic constants (8 atoms, 162 k-points, 5 steps): 4.8 min on 16 vCPUs (Intel Xeon)", "notes_on_the_results": {"notes": ["With 300 k-points on the coarse mesh in place of 162, the bulk and shear moduli are 199 and 142 GPa, and single strains' stiffnesses move by up to 2%."]}}, {"method": "HSEsol", "program": "our DFT code", "structure_from": "HSEsol", "calculation": "small strains in a hybrid", "notes": ["Our DFT code strained the relaxed crystal in HSEsol. Its stresses are corrected for a coarse k-mesh by runs of r²SCAN."], "values": {"bulk modulus": 189}, "minus_measured": {"bulk modulus": 0}, "vCPU_hours": 4.7, "longest_run": "Our DFT code, HSEsol relaxation in a fixed cell for the elastic constants (8 atoms, 162 k-points, 5 steps): 3.5 min on 16 vCPUs (Intel Xeon)", "notes_on_the_results": {"notes": ["With 300 k-points on the coarse mesh in place of 162, the bulk and shear moduli are 189 and 132 GPa, and single strains' stiffnesses move by up to 2%."]}}, {"method": "PBE0", "program": "our DFT code", "structure_from": "PBE0", "calculation": "small strains in a hybrid", "notes": ["Our DFT code strained the relaxed crystal in PBE0. Its stresses are corrected for a coarse k-mesh by runs of r²SCAN."], "values": {"bulk modulus": 182}, "minus_measured": {"bulk modulus": -7}, "vCPU_hours": 6.7, "longest_run": "Our DFT code, r²SCAN relaxation in a fixed cell for the elastic constants (8 atoms, 2,645 k-points, 5 steps): 5.2 min on 16 vCPUs (Intel Xeon)", "notes_on_the_results": {"notes": ["With 300 k-points on the coarse mesh in place of 162, the bulk and shear moduli are 182 and 120 GPa, and single strains' stiffnesses move by up to 21%."]}}, {"method": "r²SCAN0", "program": "our DFT code", "structure_from": "r²SCAN0", "calculation": "small strains in a hybrid", "notes": ["Our DFT code strained the relaxed crystal in r²SCAN0. Its stresses are corrected for a coarse k-mesh by runs of r²SCAN."], "values": {"bulk modulus": 189}, "minus_measured": {"bulk modulus": 0}, "vCPU_hours": 6.5, "longest_run": "Our DFT code, r²SCAN0 relaxation in a fixed cell for the elastic constants (8 atoms, 162 k-points, 5 steps): 5.2 min on 16 vCPUs (Intel Xeon)", "notes_on_the_results": {"notes": ["With 300 k-points on the coarse mesh in place of 162, the bulk and shear moduli are 189 and 126 GPa, and single strains' stiffnesses move by up to 19%."]}}, {"method": "r²SCANh", "program": "our DFT code", "structure_from": "r²SCANh", "calculation": "small strains in a hybrid", "notes": ["Our DFT code strained the relaxed crystal in r²SCANh. Its stresses are corrected for a coarse k-mesh by runs of r²SCAN."], "values": {"bulk modulus": 179}, "minus_measured": {"bulk modulus": -10}, "vCPU_hours": 3.4, "longest_run": "Our DFT code, r²SCANh relaxation in a fixed cell for the elastic constants (8 atoms, 162 k-points, 5 steps): 2.5 min on 16 vCPUs (AMD EPYC)", "notes_on_the_results": {"notes": ["With 300 k-points on the coarse mesh in place of 162, the bulk and shear moduli are 179 and 124 GPa, and single strains' stiffnesses move by up to 3%."]}}], "the RPA": [{"method": "RPA", "program": "VASP 6.6.1; our DFT code", "structure_from": "r²SCAN", "calculation": "the RPA on the bulk modulus", "uncertainty_of_the_calculation": {"bulk modulus": 14}, "values": {"bulk modulus": 171}, "minus_measured": {"bulk modulus": -18}}]}, "without_a_value": [{"methods": ["AFQMC on the volume, on r²SCAN in our DFT code"], "why": "Our set-up doesn't run it: As it's set up here, AFQMC walks closed shells at one k-point, so it takes only an insulator without moments, and this crystal isn't one."}]}